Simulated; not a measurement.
{"formula": "InTe", "space_group": "Fm-3m", "property": "cell", "units": {"volume": "Å³ per atom", "a": "Å"}, "notes": ["The measured volume is a single paper's, mostly at room temperature, and other papers' can differ from it by 1 or 2%.", "A calculated cell leaves out zero-point and thermal expansion, unless its method names them.", "The starting structure is a measured one from the Crystallography Open Database, with 2 atoms in the primitive cell.", "A method without structure_from relaxed the crystal itself. Its time sums all of its runs on this crystal, with any search of magnetic orders. A method with structure_from starts from that ground state, whose runs its time leaves out, and so does one with relaxed_again_from, which then relaxes the crystal by its own method. Runs on elements and free atoms, which many crystals share, are mostly left out too. Machines differ, so like runs' times can differ severalfold. K-points are counted before symmetry."], "measured": [{"quantity": "volume", "value": 29.22, "conditions": "at an unlisted temperature", "source": "Science 147, 1569, 1965; COD 1539306"}, {"quantity": "a", "value": 6.16, "conditions": "at an unlisted temperature", "source": "Science 147, 1569, 1965; COD 1539306"}], "calculated": {"the local density approximation": [{"method": "LDA", "program": "our DFT code", "values": {"volume": 28.35, "a": 6.098}, "minus_measured": {"volume": -0.87, "a": -0.062}, "volume_above_measured_percent": -3.0, "vCPU_hours": 0.034, "longest_run": "Our DFT code, LDA relaxation (2 atoms, 16×16×16 k-mesh, 4 steps): 11 s on 4 vCPUs (AMD EPYC)"}], "GGAs": [{"method": "AM05", "program": "VASP 6.6.1", "values": {"volume": 29.37, "a": 6.171}, "minus_measured": {"volume": 0.15, "a": 0.011}, "volume_above_measured_percent": 0.5}, {"method": "BLYP", "program": "our DFT code", "values": {"volume": 34.25, "a": 6.495}, "minus_measured": {"volume": 5.03, "a": 0.335}, "volume_above_measured_percent": 17.2, "vCPU_hours": 0.04, "longest_run": "Our DFT code, BLYP relaxation (2 atoms, 12×12×12 k-mesh, spin-polarised, 5 steps): 8 s on 4 vCPUs (Intel Xeon)"}, {"method": "PBE", "program": "our DFT code", "values": {"volume": 31.09, "a": 6.289}, "minus_measured": {"volume": 1.87, "a": 0.129}, "volume_above_measured_percent": 6.4, "vCPU_hours": 0.043, "longest_run": "Our DFT code, PBE relaxation (2 atoms, 12×12×12 k-mesh, spin-polarised, 4 steps): 9 s on 4 vCPUs (Intel Xeon)"}, {"method": "PBEsol", "program": "our DFT code", "values": {"volume": 29.22, "a": 6.16}, "minus_measured": {"volume": 0.0, "a": 0.0}, "volume_above_measured_percent": 0.0, "vCPU_hours": 0.042, "longest_run": "Our DFT code, PBEsol relaxation (2 atoms, 12×12×12 k-mesh, spin-polarised, 5 steps): 11 s on 4 vCPUs (AMD EPYC)"}, {"method": "revPBE", "program": "our DFT code", "values": {"volume": 31.99, "a": 6.349}, "minus_measured": {"volume": 2.77, "a": 0.189}, "volume_above_measured_percent": 9.5, "vCPU_hours": 0.041, "longest_run": "Our DFT code, revPBE relaxation (2 atoms, 12×12×12 k-mesh, spin-polarised, 5 steps): 11 s on 4 vCPUs (AMD EPYC)"}, {"method": "RPBE", "program": "our DFT code", "values": {"volume": 32.37, "a": 6.374}, "minus_measured": {"volume": 3.15, "a": 0.214}, "volume_above_measured_percent": 10.8, "vCPU_hours": 0.044, "longest_run": "Our DFT code, RPBE relaxation (2 atoms, 12×12×12 k-mesh, spin-polarised, 5 steps): 9 s on 4 vCPUs (Intel Xeon)"}], "GGAs with dispersion forces": [{"method": "BEEF-vdW", "program": "VASP 6.6.1", "values": {"volume": 32.27, "a": 6.367}, "minus_measured": {"volume": 3.05, "a": 0.207}, "volume_above_measured_percent": 10.4}, {"method": "optB86b-vdW", "program": "VASP 6.6.1", "values": {"volume": 30.21, "a": 6.229}, "minus_measured": {"volume": 0.99, "a": 0.069}, "volume_above_measured_percent": 3.4}, {"method": "optB88-vdW", "program": "VASP 6.6.1", "values": {"volume": 31.06, "a": 6.287}, "minus_measured": {"volume": 1.84, "a": 0.127}, "volume_above_measured_percent": 6.3}, {"method": "PBE+D3", "program": "our DFT code", "values": {"volume": 29.59, "a": 6.186}, "minus_measured": {"volume": 0.37, "a": 0.026}, "volume_above_measured_percent": 1.3, "vCPU_hours": 0.042, "longest_run": "Our DFT code, PBE+D3 relaxation (2 atoms, 12×12×12 k-mesh, spin-polarised, 4 steps): 8 s on 4 vCPUs (AMD EPYC)"}, {"method": "rev-vdW-DF2", "program": "VASP 6.6.1", "values": {"volume": 30.38, "a": 6.24}, "minus_measured": {"volume": 1.16, "a": 0.08}, "volume_above_measured_percent": 4.0}, {"method": "revPBE+D3", "program": "our DFT code", "values": {"volume": 29.13, "a": 6.154}, "minus_measured": {"volume": -0.09, "a": -0.006}, "volume_above_measured_percent": -0.3, "vCPU_hours": 0.038, "longest_run": "Our DFT code, revPBE+D3 relaxation (2 atoms, 12×12×12 k-mesh, spin-polarised, 4 steps): 8 s on 4 vCPUs (AMD EPYC)"}, {"method": "rVV10", "program": "VASP 6.6.1", "values": {"volume": 32.0, "a": 6.35}, "minus_measured": {"volume": 2.78, "a": 0.19}, "volume_above_measured_percent": 9.5}, {"method": "vdW-DF-cx", "program": "VASP 6.6.1", "values": {"volume": 29.56, "a": 6.184}, "minus_measured": {"volume": 0.34, "a": 0.024}, "volume_above_measured_percent": 1.2}, {"method": "vdW-DF2", "program": "VASP 6.6.1", "values": {"volume": 35.6, "a": 6.579}, "minus_measured": {"volume": 6.38, "a": 0.419}, "volume_above_measured_percent": 21.8}, {"method": "vdW-DF3-opt2", "program": "VASP 6.6.1", "values": {"volume": 30.19, "a": 6.227}, "minus_measured": {"volume": 0.97, "a": 0.067}, "volume_above_measured_percent": 3.3}], "meta-GGAs": [{"method": "LAK", "program": "VASP 6.6.1", "values": {"volume": 32.63, "a": 6.391}, "minus_measured": {"volume": 3.41, "a": 0.231}, "volume_above_measured_percent": 11.7}, {"method": "MS2", "program": "VASP 6.6.1", "values": {"volume": 29.18, "a": 6.157}, "minus_measured": {"volume": -0.04, "a": -0.003}, "volume_above_measured_percent": -0.1}, {"method": "revTPSS", "program": "VASP 6.6.1", "values": {"volume": 29.52, "a": 6.181}, "minus_measured": {"volume": 0.3, "a": 0.021}, "volume_above_measured_percent": 1.0}, {"method": "r²SCAN", "program": "our DFT code", "values": {"volume": 30.23, "a": 6.23}, "minus_measured": {"volume": 1.01, "a": 0.07}, "volume_above_measured_percent": 3.5, "vCPU_hours": 0.05, "longest_run": "Our DFT code, r²SCAN relaxation (2 atoms, 12×12×12 k-mesh, spin-polarised, 4 steps): 10 s on 4 vCPUs (Intel Xeon)"}, {"method": "r²SCAN+D3", "program": "our DFT code", "values": {"volume": 29.61, "a": 6.188}, "minus_measured": {"volume": 0.39, "a": 0.028}, "volume_above_measured_percent": 1.4, "vCPU_hours": 0.05, "longest_run": "Our DFT code, r²SCAN+D3 relaxation (2 atoms, 12×12×12 k-mesh, spin-polarised, 5 steps): 10 s on 4 vCPUs (AMD EPYC)"}, {"method": "r²SCAN+D4", "program": "our DFT code", "values": {"volume": 29.8, "a": 6.201}, "minus_measured": {"volume": 0.58, "a": 0.041}, "volume_above_measured_percent": 2.0, "vCPU_hours": 0.044, "longest_run": "Our DFT code, r²SCAN+D4 relaxation (2 atoms, 12×12×12 k-mesh, spin-polarised, 4 steps): 10 s on 4 vCPUs (AMD EPYC)"}, {"method": "r²SCAN+rVV10", "program": "our DFT code", "values": {"volume": 29.65, "a": 6.19}, "minus_measured": {"volume": 0.43, "a": 0.03}, "volume_above_measured_percent": 1.5, "vCPU_hours": 0.092, "longest_run": "Our DFT code, r²SCAN+rVV10 relaxation (2 atoms, 15×15×15 k-mesh, 4 steps): 20 s on 4 vCPUs (Intel Xeon)"}, {"method": "SCAN", "program": "VASP 6.6.1", "values": {"volume": 29.85, "a": 6.204}, "minus_measured": {"volume": 0.63, "a": 0.044}, "volume_above_measured_percent": 2.1}], "hybrid functionals": [{"method": "B3LYP", "program": "our DFT code", "values": {"volume": 32.62, "a": 6.39}, "minus_measured": {"volume": 3.4, "a": 0.23}, "volume_above_measured_percent": 11.6, "vCPU_hours": 0.43, "longest_run": "Our DFT code, B3LYP relaxation (2 atoms, 9×9×9 k-mesh, 4 steps): 86 s on 16 vCPUs (Intel Xeon)"}, {"method": "HSE06", "program": "our DFT code", "values": {"volume": 30.11, "a": 6.222}, "minus_measured": {"volume": 0.89, "a": 0.062}, "volume_above_measured_percent": 3.0, "vCPU_hours": 0.39, "longest_run": "Our DFT code, HSE06 relaxation (2 atoms, 9×9×9 k-mesh, 3 steps): 74 s on 16 vCPUs (Intel Xeon)"}, {"method": "HSE06+D3", "program": "our DFT code", "values": {"volume": 28.42, "a": 6.103}, "minus_measured": {"volume": -0.8, "a": -0.057}, "volume_above_measured_percent": -2.7, "vCPU_hours": 0.53, "longest_run": "Our DFT code, HSE06+D3 relaxation (2 atoms, 9×9×9 k-mesh, 4 steps): 1.7 min on 16 vCPUs (AMD EPYC)"}, {"method": "HSEsol", "program": "our DFT code", "values": {"volume": 29.05, "a": 6.148}, "minus_measured": {"volume": -0.17, "a": -0.012}, "volume_above_measured_percent": -0.6, "vCPU_hours": 0.35, "longest_run": "Our DFT code, HSEsol relaxation (2 atoms, 9×9×9 k-mesh, 4 steps): 67 s on 16 vCPUs (Intel Xeon)"}, {"method": "PBE0", "program": "our DFT code", "values": {"volume": 30.04, "a": 6.217}, "minus_measured": {"volume": 0.82, "a": 0.057}, "volume_above_measured_percent": 2.8, "vCPU_hours": 0.34, "longest_run": "Our DFT code, PBE0 relaxation (2 atoms, 9×9×9 k-mesh, 3 steps): 64 s on 16 vCPUs (Intel Xeon)"}, {"method": "r²SCAN0", "program": "our DFT code", "values": {"volume": 29.8, "a": 6.201}, "minus_measured": {"volume": 0.58, "a": 0.041}, "volume_above_measured_percent": 2.0, "vCPU_hours": 0.73, "longest_run": "Our DFT code, r²SCAN0 relaxation (2 atoms, 9×9×9 k-mesh, 4 steps): 2.5 min on 16 vCPUs (AMD EPYC)"}, {"method": "r²SCANh", "program": "our DFT code", "values": {"volume": 30.09, "a": 6.22}, "minus_measured": {"volume": 0.87, "a": 0.06}, "volume_above_measured_percent": 3.0, "vCPU_hours": 0.38, "longest_run": "Our DFT code, r²SCANh relaxation (2 atoms, 9×9×9 k-mesh, 3 steps): 74 s on 16 vCPUs (Intel Xeon)"}]}, "without_a_value": [{"methods": ["r²SCAN-L in VASP"], "why": "Our set-up doesn't run it."}, {"methods": ["OFR2 in VASP"], "why": "Our set-up doesn't run it."}]}